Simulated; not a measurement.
{"formula": "NaClO3", "space_group": "P2_13", "property": "formation and cohesive energy", "units": {"formation energy": "eV per atom", "cohesive energy": "eV per atom"}, "notes": ["A measured enthalpy of formation is usually for about 298 K, and from the elements in their standard states. It includes zero-point motion and the heat that the compound and its elements take up from 0 K, which a calculated formation energy leaves out.", "The measured volume is a single paper's, mostly at room temperature, and other papers' can differ from it by 1 or 2%.", "The starting structure is a measured one from the Crystallography Open Database, with 20 atoms in the primitive cell.", "A method without structure_from relaxed the crystal itself. Its time sums all of its runs on this crystal, with any search of magnetic orders. A method with structure_from starts from that ground state, whose runs its time leaves out, and so does one with relaxed_again_from, which then relaxes the crystal by its own method. Runs on elements and free atoms, which many crystals share, are mostly left out too. Machines differ, so like runs' times can differ severalfold. K-points are counted before symmetry."], "measured": [{"quantity": "enthalpy of formation", "value": -0.758, "conditions": "at 298 K, from a table of selected values, taken here to be of the form with space group P2_13", "source": "assessed by Wagman et al., NBS Technical Note 270-8, 1981"}, {"quantity": "cohesive energy", "value": 2.78, "conditions": "as an enthalpy, which we made from the first enthalpy of formation above and the elements' measured enthalpies of atomisation at 298 K", "source": "for the elements, Cox et al., CODATA Key Values for Thermodynamics, 1989", "remark": "Vibrations, and the free atoms' spin–orbit coupling, usually put such a value below the cohesive energy that is calculated without them, most of all with light or with heavy elements."}], "calculated": {"learned potentials": [{"method": "MACE-MPA-0 (a learned potential that was trained on PBE), at its own relaxed structure and not DFT's", "program": "UPET 0.3.1; MACE 0.3.16; ASE 3.30", "values": {"formation energy": -0.608}, "minus_measured": {"formation energy": 0.15}, "vCPU_hours": 0.28, "longest_run": "The learned potentials MACE-MPA-0, PET-MAD, PET-OMat and PET-OMATPES, relaxation in each (8 atoms): 48 s on 4 vCPUs (AMD EPYC)", "time_is_shared_with": ["PET-MAD", "PET-OMATPES", "PET-OMat"]}, {"method": "PET-MAD (a learned potential that was trained on r²SCAN), at its own relaxed structure and not DFT's", "program": "UPET 0.3.1; MACE 0.3.16; ASE 3.30", "values": {"formation energy": -0.738}, "minus_measured": {"formation energy": 0.02}, "vCPU_hours": 0.28, "longest_run": "The learned potentials MACE-MPA-0, PET-MAD, PET-OMat and PET-OMATPES, relaxation in each (8 atoms): 48 s on 4 vCPUs (AMD EPYC)", "time_is_shared_with": ["PET-OMATPES", "PET-OMat", "MACE-MPA-0"]}, {"method": "PET-OMat (a learned potential that was trained on PBE), at its own relaxed structure and not DFT's", "program": "UPET 0.3.1; MACE 0.3.16; ASE 3.30", "values": {"formation energy": -0.661}, "minus_measured": {"formation energy": 0.097}, "vCPU_hours": 0.28, "longest_run": "The learned potentials MACE-MPA-0, PET-MAD, PET-OMat and PET-OMATPES, relaxation in each (8 atoms): 48 s on 4 vCPUs (AMD EPYC)", "time_is_shared_with": ["PET-MAD", "PET-OMATPES", "MACE-MPA-0"]}, {"method": "PET-OMATPES (a learned potential that was trained on r²SCAN), at its own relaxed structure and not DFT's", "program": "UPET 0.3.1; MACE 0.3.16; ASE 3.30", "values": {"formation energy": -0.724}, "minus_measured": {"formation energy": 0.034}, "vCPU_hours": 0.28, "longest_run": "The learned potentials MACE-MPA-0, PET-MAD, PET-OMat and PET-OMATPES, relaxation in each (8 atoms): 48 s on 4 vCPUs (AMD EPYC)", "time_is_shared_with": ["PET-MAD", "PET-OMat", "MACE-MPA-0"]}], "the local density approximation": [{"method": "LDA", "program": "our DFT code", "notes": ["Its PAW files were made for PBE, and in tests two programs' LDA formation energies typically differed by 0.01 eV per atom, and by 0.02 in oxides."], "values": {"formation energy": -0.995}, "minus_measured": {"formation energy": -0.237}, "volume_above_measured_percent": -8.6, "vCPU_hours": 0.057, "longest_run": "Our DFT code, LDA relaxation (20 atoms, 32 k-points, 5 steps): 13 s on 4 vCPUs (AMD EPYC)"}], "GGAs": [{"method": "BLYP", "program": "our DFT code", "values": {"formation energy": -0.583}, "minus_measured": {"formation energy": 0.175}, "volume_above_measured_percent": 9.3, "vCPU_hours": 0.079, "longest_run": "Our DFT code, BLYP relaxation (20 atoms, 32 k-points, 8 steps): 30 s on 4 vCPUs (AMD EPYC)"}, {"method": "PBE", "program": "VASP 6.6.1", "values": {"formation energy": -0.659}, "minus_measured": {"formation energy": 0.099}, "volume_above_measured_percent": 6.4}, {"method": "PBE", "program": "our DFT code", "values": {"formation energy": -0.66}, "minus_measured": {"formation energy": 0.098}, "volume_above_measured_percent": 6.6, "vCPU_hours": 0.11, "longest_run": "Our DFT code, PBE relaxation (20 atoms, 32 k-points, 8 steps): 53 s on 4 vCPUs (Intel Xeon)"}, {"method": "PBEsol", "program": "our DFT code", "values": {"formation energy": -0.763}, "minus_measured": {"formation energy": -0.005}, "volume_above_measured_percent": 0.3, "vCPU_hours": 0.054, "longest_run": "Our DFT code, PBEsol single point with band energies (20 atoms, 32 k-points, bands at 33 k-points): 15 s on 4 vCPUs (AMD EPYC)"}, {"method": "PBEsol", "program": "VASP 6.6.1", "values": {"formation energy": -0.755}, "minus_measured": {"formation energy": 0.003}, "volume_above_measured_percent": 0.5}, {"method": "revPBE", "program": "our DFT code", "values": {"formation energy": -0.532}, "minus_measured": {"formation energy": 0.226}, "volume_above_measured_percent": 16.1, "vCPU_hours": 0.088, "longest_run": "Our DFT code, revPBE relaxation (20 atoms, 32 k-points, 8 steps): 30 s on 4 vCPUs (AMD EPYC)"}, {"method": "RPBE", "program": "our DFT code", "values": {"formation energy": -0.533}, "minus_measured": {"formation energy": 0.225}, "volume_above_measured_percent": 17.1, "vCPU_hours": 0.088, "longest_run": "Our DFT code, RPBE relaxation (20 atoms, 32 k-points, 8 steps): 24 s on 4 vCPUs (AMD EPYC)"}], "GGAs with dispersion forces": [{"method": "BEEF-vdW", "program": "VASP 6.6.1", "values": {"formation energy": -0.67}, "minus_measured": {"formation energy": 0.088}, "volume_above_measured_percent": 7.1}, {"method": "optB86b-vdW", "program": "VASP 6.6.1", "values": {"formation energy": -0.789}, "minus_measured": {"formation energy": -0.031}, "volume_above_measured_percent": -0.5}, {"method": "optB88-vdW", "program": "VASP 6.6.1", "values": {"formation energy": -0.798}, "minus_measured": {"formation energy": -0.04}, "volume_above_measured_percent": -1.1}, {"method": "PBE+D3", "program": "our DFT code", "values": {"formation energy": -0.746}, "minus_measured": {"formation energy": 0.012}, "volume_above_measured_percent": 0.7, "vCPU_hours": 0.069, "longest_run": "Our DFT code, PBE+D3 relaxation (20 atoms, 32 k-points, 5 steps): 20 s on 4 vCPUs (Intel Xeon)"}, {"method": "rev-vdW-DF2", "program": "VASP 6.6.1", "values": {"formation energy": -0.761}, "minus_measured": {"formation energy": -0.003}, "volume_above_measured_percent": 0.0}, {"method": "revPBE+D3", "program": "our DFT code", "values": {"formation energy": -0.688}, "minus_measured": {"formation energy": 0.07}, "volume_above_measured_percent": 2.7, "vCPU_hours": 0.057, "longest_run": "Our DFT code, revPBE+D3 single point with band energies (20 atoms, 32 k-points, bands at 33 k-points): 15 s on 4 vCPUs (AMD EPYC)"}, {"method": "rVV10", "program": "VASP 6.6.1", "values": {"formation energy": -0.764}, "minus_measured": {"formation energy": -0.006}, "volume_above_measured_percent": -1.2}, {"method": "vdW-DF-cx", "program": "VASP 6.6.1", "values": {"formation energy": -0.758}, "minus_measured": {"formation energy": 0.0}, "volume_above_measured_percent": 2.2}, {"method": "vdW-DF2", "program": "VASP 6.6.1", "values": {"formation energy": -0.714}, "minus_measured": {"formation energy": 0.044}, "volume_above_measured_percent": 3.0}, {"method": "vdW-DF3-opt2", "program": "VASP 6.6.1", "values": {"formation energy": -0.796}, "minus_measured": {"formation energy": -0.038}, "volume_above_measured_percent": -1.6}, {"method": "BEEF-vdW, with its ensemble's spread", "program": "VASP 6.6.1", "relaxed_again_from": "r²SCAN", "uncertainty_of_the_calculation": {"formation energy": 0.11}, "values": {"formation energy": -0.67}, "minus_measured": {"formation energy": 0.088}}], "meta-GGAs": [{"method": "LAK", "program": "VASP 6.6.1", "values": {"formation energy": -0.765}, "minus_measured": {"formation energy": -0.007}, "volume_above_measured_percent": -5.0}, {"method": "MS2", "program": "VASP 6.6.1", "values": {"formation energy": -0.629}, "minus_measured": {"formation energy": 0.129}, "volume_above_measured_percent": -0.7}, {"method": "revTPSS", "program": "VASP 6.6.1", "notes": ["In our tests this functional took one or more elements, which it isn't run on, to energies that seem too low by over 0.1 eV per atom. A compound could do the same."], "values": {"formation energy": -0.602}, "minus_measured": {"formation energy": 0.156}, "volume_above_measured_percent": 4.7}, {"method": "r²SCAN", "program": "our DFT code", "values": {"formation energy": -0.735, "cohesive energy": 2.91}, "minus_measured": {"formation energy": 0.023, "cohesive energy": 0.13}, "volume_above_measured_percent": -1.4, "vCPU_hours": 0.078, "longest_run": "Our DFT code, r²SCAN relaxation (20 atoms, 32 k-points, 5 steps): 20 s on 4 vCPUs (AMD EPYC)"}, {"method": "r²SCAN", "program": "VASP 6.6.1", "values": {"formation energy": -0.733, "cohesive energy": 2.89}, "minus_measured": {"formation energy": 0.025, "cohesive energy": 0.11}, "volume_above_measured_percent": -2.0}, {"method": "r²SCAN", "program": "ABINIT 10.8.3", "notes": ["With this program's PAW files, the formation energies of some oxides, nitrides and fluorides lay 0.04 to 0.07 eV per atom from another program's in tests."], "values": {"formation energy": -0.689}, "minus_measured": {"formation energy": 0.069}, "volume_above_measured_percent": -0.6}, {"method": "r²SCAN+D3", "program": "our DFT code", "values": {"formation energy": -0.782}, "minus_measured": {"formation energy": -0.024}, "volume_above_measured_percent": -3.7, "vCPU_hours": 0.08, "longest_run": "Our DFT code, r²SCAN+D3 relaxation (20 atoms, 32 k-points, 5 steps): 19 s on 4 vCPUs (AMD EPYC)"}, {"method": "r²SCAN+D4", "program": "our DFT code", "values": {"formation energy": -0.778}, "minus_measured": {"formation energy": -0.02}, "volume_above_measured_percent": -3.0, "vCPU_hours": 0.086, "longest_run": "Our DFT code, r²SCAN+D4 relaxation (20 atoms, 32 k-points, 5 steps): 24 s on 4 vCPUs (AMD EPYC)"}, {"method": "r²SCAN+rVV10", "program": "our DFT code", "values": {"formation energy": -0.795, "cohesive energy": 2.99}, "minus_measured": {"formation energy": -0.037, "cohesive energy": 0.21}, "volume_above_measured_percent": -4.2, "vCPU_hours": 0.18, "longest_run": "Our DFT code, r²SCAN+rVV10 relaxation (20 atoms, 32 k-points, 7 steps): 65 s on 4 vCPUs (AMD EPYC)"}, {"method": "SCAN", "program": "VASP 6.6.1", "values": {"formation energy": -0.75}, "minus_measured": {"formation energy": 0.008}, "volume_above_measured_percent": -3.8}], "hybrid functionals": [{"method": "B3LYP", "program": "our DFT code", "values": {"formation energy": -0.602}, "minus_measured": {"formation energy": 0.156}, "volume_above_measured_percent": 3.7, "vCPU_hours": 0.55, "longest_run": "Our DFT code, B3LYP relaxation (20 atoms, 3×3×3 k-mesh, 4 steps): 71 s on 16 vCPUs (AMD EPYC)"}, {"method": "HSE06", "program": "our DFT code", "values": {"formation energy": -0.626}, "minus_measured": {"formation energy": 0.132}, "volume_above_measured_percent": 2.3, "vCPU_hours": 0.53, "longest_run": "Our DFT code, HSE06 relaxation (20 atoms, 3×3×3 k-mesh, 5 steps): 63 s on 16 vCPUs (AMD EPYC)"}, {"method": "HSE06", "program": "VASP 6.6.1", "values": {"formation energy": -0.636}, "minus_measured": {"formation energy": 0.122}, "volume_above_measured_percent": 2.3}, {"method": "HSE06+D3", "program": "our DFT code", "values": {"formation energy": -0.715}, "minus_measured": {"formation energy": 0.043}, "volume_above_measured_percent": -3.2, "vCPU_hours": 0.77, "longest_run": "Our DFT code, HSE06+D3 relaxation (20 atoms, 3×3×3 k-mesh, 5 steps): 80 s on 16 vCPUs (AMD EPYC)"}, {"method": "HSEsol", "program": "our DFT code", "values": {"formation energy": -0.709}, "minus_measured": {"formation energy": 0.049}, "volume_above_measured_percent": -2.2, "vCPU_hours": 0.76, "longest_run": "Our DFT code, HSEsol single point with band energies (20 atoms, 3×3×3 k-mesh, bands at 3 k-points): 95 s on 16 vCPUs (AMD EPYC)"}, {"method": "PBE0", "program": "our DFT code", "values": {"formation energy": -0.628}, "minus_measured": {"formation energy": 0.13}, "volume_above_measured_percent": 2.2, "vCPU_hours": 0.72, "longest_run": "Our DFT code, PBE0 relaxation (20 atoms, 3×3×3 k-mesh, 5 steps): 1.8 min on 16 vCPUs (AMD EPYC)"}, {"method": "r²SCAN0", "program": "our DFT code", "values": {"formation energy": -0.685}, "minus_measured": {"formation energy": 0.073}, "volume_above_measured_percent": -3.2, "vCPU_hours": 0.46, "longest_run": "Our DFT code, r²SCAN0 relaxation (20 atoms, 3×3×3 k-mesh, 5 steps): 59 s on 16 vCPUs (AMD EPYC)"}, {"method": "r²SCANh", "program": "our DFT code", "values": {"formation energy": -0.713}, "minus_measured": {"formation energy": 0.045}, "volume_above_measured_percent": -2.2, "vCPU_hours": 0.49, "longest_run": "Our DFT code, r²SCANh relaxation (20 atoms, 3×3×3 k-mesh, 4 steps): 62 s on 16 vCPUs (AMD EPYC)"}], "the RPA": [{"method": "RPA", "program": "VASP 6.6.1", "structure_from": "r²SCAN", "uncertainty_of_the_calculation": {"formation energy": 0.03, "cohesive energy": 0.05}, "notes": ["The RPA's orbitals, r²SCAN's and not PBEsol's, were chosen here partly because they matched measured energies and volumes slightly better, in tests that may have included this crystal.", "In our tests on seven salts of Na, the RPA's formation energies on r²SCAN's orbitals were lower in VASP than in a second program, by 0.02 to 0.04 eV per atom."], "values": {"formation energy": -0.68, "cohesive energy": 2.59}, "minus_measured": {"formation energy": 0.08, "cohesive energy": -0.19}}], "quantum Monte Carlo and coupled clusters": [{"method": "diffusion Monte Carlo", "program": "QMCPACK 4.4.0; Quantum ESPRESSO 7.5", "structure_from": "r²SCAN", "uncertainty_of_the_calculation": {"cohesive energy": 0.08}, "values": {"cohesive energy": 2.77}, "minus_measured": {"cohesive energy": -0.01}, "notes_on_the_results": {"notes": ["The walks' statistics alone give an error of 0.017. In our tests this set-up bound two salts with bonds of Cl to O too weakly, by 0.08 eV per atom, and bonds of Cl to F may be alike, so the cohesive energy of NaClO₃ may be too low by about that much."]}}]}, "without_a_value": [{"methods": ["AM05 in VASP"], "why": "It ran, and gave no value of this that we count. Its report says: Elemental Cl couldn't be calculated in AM05, so there is no formation energy."}, {"methods": ["r²SCAN-L in VASP"], "why": "Our set-up doesn't run it."}, {"methods": ["OFR2 in VASP"], "why": "Our set-up doesn't run it."}, {"methods": ["AFQMC on cohesion, on r²SCAN in our DFT code"], "why": "Our set-up doesn't run it: Its cell has over 96 electrons to be walked, which is too many for the memory that a run is given here, in the larger basis that a cohesive energy needs."}]}